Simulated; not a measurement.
{"formula": "Mg4Ta2O9", "space_group": "P-3c1", "property": "cell", "units": {"volume": "Å³ per atom", "a": "Å", "c": "Å"}, "notes": ["The measured volume is a single paper's, mostly at room temperature, and other papers' can differ from it by 1 or 2%.", "A calculated cell leaves out zero-point and thermal expansion, unless its method names them.", "The starting structure is a measured one from the Crystallography Open Database, with 30 atoms in the primitive cell.", "A method without structure_from relaxed the crystal itself. Its time sums all of its runs on this crystal, with any search of magnetic orders. A method with structure_from starts from that ground state, whose runs its time leaves out, and so does one with relaxed_again_from, which then relaxes the crystal by its own method. Runs on elements and free atoms, which many crystals share, are mostly left out too. Machines differ, so like runs' times can differ severalfold. K-points are counted before symmetry."], "measured": [{"quantity": "volume", "value": 10.82, "conditions": "at an unlisted temperature", "source": "Halle and Müller-Buschbaum, Zeitschrift für anorganische und allgemeine Chemie, 1988; COD 2002422"}, {"quantity": "a", "value": 5.165, "conditions": "at an unlisted temperature", "source": "Halle and Müller-Buschbaum, Zeitschrift für anorganische und allgemeine Chemie, 1988; COD 2002422"}, {"quantity": "c", "value": 14.046, "conditions": "at an unlisted temperature", "source": "Halle and Müller-Buschbaum, Zeitschrift für anorganische und allgemeine Chemie, 1988; COD 2002422"}], "calculated": {"the local density approximation": [{"method": "LDA", "program": "our DFT code", "values": {"volume": 10.43, "a": 5.104, "c": 13.863}, "minus_measured": {"volume": -0.39, "a": -0.061, "c": -0.183}, "volume_above_measured_percent": -3.6, "vCPU_hours": 0.084, "longest_run": "Our DFT code, LDA relaxation (30 atoms, 36 k-points, 7 steps): 24 s on 4 vCPUs (AMD EPYC)"}], "GGAs": [{"method": "AM05", "program": "VASP 6.6.1", "values": {"volume": 10.84, "a": 5.171, "c": 14.048}, "minus_measured": {"volume": 0.02, "a": 0.006, "c": 0.002}, "volume_above_measured_percent": 0.2}, {"method": "BLYP", "program": "our DFT code", "values": {"volume": 11.32, "a": 5.236, "c": 14.307}, "minus_measured": {"volume": 0.5, "a": 0.071, "c": 0.261}, "volume_above_measured_percent": 4.7, "vCPU_hours": 0.11, "longest_run": "Our DFT code, BLYP relaxation (30 atoms, 36 k-points, 10 steps): 44 s on 4 vCPUs (AMD EPYC)"}, {"method": "PBE", "program": "VASP 6.6.1", "values": {"volume": 11.11, "a": 5.21, "c": 14.182}, "minus_measured": {"volume": 0.29, "a": 0.045, "c": 0.136}, "volume_above_measured_percent": 2.7}, {"method": "PBE", "program": "our DFT code", "values": {"volume": 11.1, "a": 5.207, "c": 14.174}, "minus_measured": {"volume": 0.28, "a": 0.042, "c": 0.128}, "volume_above_measured_percent": 2.6, "vCPU_hours": 0.09, "longest_run": "Our DFT code, PBE relaxation (30 atoms, 36 k-points, 7 steps): 29 s on 4 vCPUs (AMD EPYC)"}, {"method": "PBEsol", "program": "our DFT code", "values": {"volume": 10.78, "a": 5.161, "c": 14.015}, "minus_measured": {"volume": -0.04, "a": -0.004, "c": -0.031}, "volume_above_measured_percent": -0.4, "vCPU_hours": 0.081, "longest_run": "Our DFT code, PBEsol relaxation (30 atoms, 36 k-points, 6 steps): 21 s on 4 vCPUs (AMD EPYC)"}, {"method": "PBEsol", "program": "VASP 6.6.1", "values": {"volume": 10.8, "a": 5.164, "c": 14.022}, "minus_measured": {"volume": -0.02, "a": -0.001, "c": -0.024}, "volume_above_measured_percent": -0.2}, {"method": "revPBE", "program": "our DFT code", "values": {"volume": 11.34, "a": 5.244, "c": 14.281}, "minus_measured": {"volume": 0.52, "a": 0.079, "c": 0.235}, "volume_above_measured_percent": 4.8, "vCPU_hours": 0.1, "longest_run": "Our DFT code, revPBE relaxation (30 atoms, 36 k-points, 7 steps): 32 s on 4 vCPUs (AMD EPYC)"}, {"method": "RPBE", "program": "our DFT code", "values": {"volume": 11.41, "a": 5.255, "c": 14.316}, "minus_measured": {"volume": 0.59, "a": 0.09, "c": 0.27}, "volume_above_measured_percent": 5.5, "vCPU_hours": 0.16, "longest_run": "Our DFT code, RPBE relaxation (30 atoms, 36 k-points, 7 steps): 26 s on 4 vCPUs (AMD EPYC)"}], "GGAs with dispersion forces": [{"method": "BEEF-vdW", "program": "VASP 6.6.1", "values": {"volume": 11.2, "a": 5.223, "c": 14.223}, "minus_measured": {"volume": 0.38, "a": 0.058, "c": 0.177}, "volume_above_measured_percent": 3.6}, {"method": "optB86b-vdW", "program": "VASP 6.6.1", "values": {"volume": 10.89, "a": 5.178, "c": 14.073}, "minus_measured": {"volume": 0.07, "a": 0.013, "c": 0.027}, "volume_above_measured_percent": 0.7}, {"method": "optB88-vdW", "program": "VASP 6.6.1", "values": {"volume": 10.95, "a": 5.184, "c": 14.11}, "minus_measured": {"volume": 0.13, "a": 0.019, "c": 0.064}, "volume_above_measured_percent": 1.2}, {"method": "PBE+D3", "program": "our DFT code", "values": {"volume": 10.84, "a": 5.17, "c": 14.049}, "minus_measured": {"volume": 0.02, "a": 0.005, "c": 0.003}, "volume_above_measured_percent": 0.2, "vCPU_hours": 0.11, "longest_run": "Our DFT code, PBE+D3 relaxation (30 atoms, 36 k-points, 6 steps): 19 s on 4 vCPUs (AMD EPYC)"}, {"method": "rev-vdW-DF2", "program": "VASP 6.6.1", "values": {"volume": 10.91, "a": 5.181, "c": 14.086}, "minus_measured": {"volume": 0.09, "a": 0.016, "c": 0.04}, "volume_above_measured_percent": 0.9}, {"method": "revPBE+D3", "program": "our DFT code", "values": {"volume": 10.82, "a": 5.17, "c": 14.028}, "minus_measured": {"volume": 0.0, "a": 0.005, "c": -0.018}, "volume_above_measured_percent": 0.1, "vCPU_hours": 0.11, "longest_run": "Our DFT code, revPBE+D3 relaxation (30 atoms, 36 k-points, 7 steps): 23 s on 4 vCPUs (AMD EPYC)"}, {"method": "rVV10", "program": "VASP 6.6.1", "values": {"volume": 11.13, "a": 5.211, "c": 14.195}, "minus_measured": {"volume": 0.31, "a": 0.046, "c": 0.149}, "volume_above_measured_percent": 2.9}, {"method": "vdW-DF-cx", "program": "VASP 6.6.1", "values": {"volume": 10.87, "a": 5.177, "c": 14.049}, "minus_measured": {"volume": 0.05, "a": 0.012, "c": 0.003}, "volume_above_measured_percent": 0.5}, {"method": "vdW-DF2", "program": "VASP 6.6.1", "values": {"volume": 11.44, "a": 5.254, "c": 14.358}, "minus_measured": {"volume": 0.62, "a": 0.089, "c": 0.312}, "volume_above_measured_percent": 5.8}, {"method": "vdW-DF3-opt2", "program": "VASP 6.6.1", "values": {"volume": 10.87, "a": 5.173, "c": 14.064}, "minus_measured": {"volume": 0.05, "a": 0.008, "c": 0.018}, "volume_above_measured_percent": 0.5}], "meta-GGAs": [{"method": "MS2", "program": "VASP 6.6.1", "values": {"volume": 10.7, "a": 5.148, "c": 13.988}, "minus_measured": {"volume": -0.12, "a": -0.017, "c": -0.058}, "volume_above_measured_percent": -1.1}, {"method": "revTPSS", "program": "VASP 6.6.1", "values": {"volume": 10.87, "a": 5.178, "c": 14.047}, "minus_measured": {"volume": 0.05, "a": 0.013, "c": 0.001}, "volume_above_measured_percent": 0.5}, {"method": "r²SCAN", "program": "our DFT code", "values": {"volume": 10.76, "a": 5.155, "c": 14.029}, "minus_measured": {"volume": -0.06, "a": -0.01, "c": -0.017}, "volume_above_measured_percent": -0.5, "vCPU_hours": 0.3, "longest_run": "Our DFT code, r²SCAN single point (30 atoms, 36 k-points, spin-polarised): 45 s on 4 vCPUs (Intel Xeon)"}, {"method": "r²SCAN", "program": "VASP 6.6.1", "values": {"volume": 10.73, "a": 5.149, "c": 14.016}, "minus_measured": {"volume": -0.09, "a": -0.016, "c": -0.03}, "volume_above_measured_percent": -0.8}, {"method": "r²SCAN", "program": "ABINIT 10.8.3", "values": {"volume": 10.8, "a": 5.161, "c": 14.049}, "minus_measured": {"volume": -0.02, "a": -0.004, "c": 0.003}, "volume_above_measured_percent": -0.1}, {"method": "r²SCAN+D3", "program": "our DFT code", "values": {"volume": 10.65, "a": 5.138, "c": 13.975}, "minus_measured": {"volume": -0.17, "a": -0.027, "c": -0.071}, "volume_above_measured_percent": -1.5, "vCPU_hours": 0.16, "longest_run": "Our DFT code, r²SCAN+D3 single point (30 atoms, 36 k-points, spin-polarised): 22 s on 4 vCPUs (AMD EPYC)"}, {"method": "r²SCAN+D4", "program": "our DFT code", "values": {"volume": 10.69, "a": 5.145, "c": 13.996}, "minus_measured": {"volume": -0.13, "a": -0.02, "c": -0.05}, "volume_above_measured_percent": -1.1, "vCPU_hours": 0.21, "longest_run": "Our DFT code, r²SCAN+D4 single point (30 atoms, 36 k-points, spin-polarised): 23 s on 4 vCPUs (AMD EPYC)"}, {"method": "r²SCAN+rVV10", "program": "our DFT code", "values": {"volume": 10.68, "a": 5.143, "c": 13.985}, "minus_measured": {"volume": -0.14, "a": -0.022, "c": -0.061}, "volume_above_measured_percent": -1.3, "vCPU_hours": 0.31, "longest_run": "Our DFT code, r²SCAN+rVV10 relaxation (30 atoms, 36 k-points, 7 steps): 20 s on 16 vCPUs (AMD EPYC)"}, {"method": "SCAN", "program": "VASP 6.6.1", "values": {"volume": 10.64, "a": 5.135, "c": 13.973}, "minus_measured": {"volume": -0.18, "a": -0.03, "c": -0.073}, "volume_above_measured_percent": -1.7}], "hybrid functionals": [{"method": "B3LYP", "program": "our DFT code", "values": {"volume": 10.98, "a": 5.184, "c": 14.155}, "minus_measured": {"volume": 0.16, "a": 0.019, "c": 0.109}, "volume_above_measured_percent": 1.5, "vCPU_hours": 1.4, "longest_run": "Our DFT code, B3LYP single point with band energies (30 atoms, 36 k-points, bands at 1 k-point): 2.3 min on 16 vCPUs (Intel Xeon)"}, {"method": "HSE06", "program": "our DFT code", "values": {"volume": 10.76, "a": 5.155, "c": 14.029}, "minus_measured": {"volume": -0.06, "a": -0.01, "c": -0.017}, "volume_above_measured_percent": -0.5, "vCPU_hours": 0.97, "longest_run": "Our DFT code, HSE06 relaxation (30 atoms, 9 k-points, 5 steps): 94 s on 16 vCPUs (AMD EPYC)"}, {"method": "HSE06", "program": "VASP 6.6.1", "values": {"volume": 10.75, "a": 5.153, "c": 14.027}, "minus_measured": {"volume": -0.07, "a": -0.012, "c": -0.019}, "volume_above_measured_percent": -0.6}, {"method": "HSE06+D3", "program": "our DFT code", "values": {"volume": 10.48, "a": 5.111, "c": 13.891}, "minus_measured": {"volume": -0.34, "a": -0.054, "c": -0.155}, "volume_above_measured_percent": -3.1, "vCPU_hours": 1.1, "longest_run": "Our DFT code, HSE06+D3 relaxation (30 atoms, 9 k-points, 6 steps): 2.1 min on 16 vCPUs (AMD EPYC)"}, {"method": "HSEsol", "program": "our DFT code", "values": {"volume": 10.55, "a": 5.125, "c": 13.921}, "minus_measured": {"volume": -0.27, "a": -0.04, "c": -0.125}, "volume_above_measured_percent": -2.4, "vCPU_hours": 0.78, "longest_run": "Our DFT code, HSEsol relaxation (30 atoms, 9 k-points, 5 steps): 64 s on 16 vCPUs (AMD EPYC)"}, {"method": "PBE0", "program": "our DFT code", "values": {"volume": 10.76, "a": 5.156, "c": 14.028}, "minus_measured": {"volume": -0.06, "a": -0.009, "c": -0.018}, "volume_above_measured_percent": -0.5, "vCPU_hours": 0.78, "longest_run": "Our DFT code, PBE0 relaxation (30 atoms, 9 k-points, 5 steps): 79 s on 16 vCPUs (AMD EPYC)"}, {"method": "r²SCAN0", "program": "our DFT code", "values": {"volume": 10.59, "a": 5.126, "c": 13.954}, "minus_measured": {"volume": -0.23, "a": -0.039, "c": -0.092}, "volume_above_measured_percent": -2.1, "vCPU_hours": 0.91, "longest_run": "Our DFT code, r²SCAN0 relaxation (30 atoms, 9 k-points, 6 steps): 99 s on 16 vCPUs (AMD EPYC)"}, {"method": "r²SCANh", "program": "our DFT code", "values": {"volume": 10.69, "a": 5.145, "c": 13.995}, "minus_measured": {"volume": -0.13, "a": -0.02, "c": -0.051}, "volume_above_measured_percent": -1.1, "vCPU_hours": 0.84, "longest_run": "Our DFT code, r²SCANh single point with band energies (30 atoms, 36 k-points, bands at 1 k-point): 73 s on 16 vCPUs (AMD EPYC)"}]}, "without_a_value": [{"methods": ["LAK in VASP"], "why": "It gave no result. The electrons did not reach self-consistency."}, {"methods": ["r²SCAN-L in VASP"], "why": "Our set-up doesn't run it."}, {"methods": ["OFR2 in VASP"], "why": "Our set-up doesn't run it."}]}